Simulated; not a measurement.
{"formula": "OsTe2", "space_group": "Pa-3", "property": "cell", "units": {"volume": "Å³ per atom", "a": "Å"}, "notes": ["The measured volume is a single paper's, mostly at room temperature, and other papers' can differ from it by 1 or 2%.", "A calculated cell leaves out zero-point and thermal expansion, unless its method names them.", "The starting structure is a measured one from the Crystallography Open Database, with 12 atoms in the primitive cell.", "A method without structure_from relaxed the crystal itself. Its time sums all of its runs on this crystal, with any search of magnetic orders. A method with structure_from starts from that ground state, whose runs its time leaves out, and so does one with relaxed_again_from, which then relaxes the crystal by its own method. Runs on elements and free atoms, which many crystals share, are mostly left out too. Machines differ, so like runs' times can differ severalfold. K-points are counted before symmetry."], "measured": [{"quantity": "volume", "value": 21.82, "conditions": "at an unlisted temperature", "source": "Stingl et al., Zeitschrift für Kristallographie 202, 163, 1992; COD 8104490"}, {"quantity": "a", "value": 6.397, "conditions": "at an unlisted temperature", "source": "Stingl et al., Zeitschrift für Kristallographie 202, 163, 1992; COD 8104490"}], "calculated": {"the local density approximation": [{"method": "LDA", "program": "our DFT code", "values": {"volume": 21.43, "a": 6.359}, "minus_measured": {"volume": -0.39, "a": -0.038}, "volume_above_measured_percent": -1.8, "vCPU_hours": 0.18, "longest_run": "Our DFT code, LDA single point with band energies (12 atoms, 250 k-points, bands at 60 k-points): 24 s on 4 vCPUs (AMD EPYC)"}], "GGAs": [{"method": "AM05", "program": "VASP 6.6.1", "values": {"volume": 21.65, "a": 6.381}, "minus_measured": {"volume": -0.17, "a": -0.016}, "volume_above_measured_percent": -0.8}, {"method": "BLYP", "program": "our DFT code", "values": {"volume": 24.11, "a": 6.614}, "minus_measured": {"volume": 2.29, "a": 0.217}, "volume_above_measured_percent": 10.5, "vCPU_hours": 0.19, "longest_run": "Our DFT code, BLYP single point with band energies (12 atoms, 250 k-points, bands at 163 k-points): 22 s on 16 vCPUs (Intel Xeon)"}, {"method": "PBE", "program": "VASP 6.6.1", "values": {"volume": 22.56, "a": 6.469}, "minus_measured": {"volume": 0.74, "a": 0.072}, "volume_above_measured_percent": 3.4}, {"method": "PBE", "program": "our DFT code", "values": {"volume": 22.59, "a": 6.472}, "minus_measured": {"volume": 0.77, "a": 0.075}, "volume_above_measured_percent": 3.5, "vCPU_hours": 0.14, "longest_run": "Our DFT code, PBE single point with band energies (12 atoms, 250 k-points, bands at 58 k-points): 17 s on 4 vCPUs (AMD EPYC)"}, {"method": "PBEsol", "program": "our DFT code", "values": {"volume": 21.77, "a": 6.392}, "minus_measured": {"volume": -0.05, "a": -0.005}, "volume_above_measured_percent": -0.2, "vCPU_hours": 0.16, "longest_run": "Our DFT code, PBEsol single point (12 atoms, 432 k-points): 22 s on 4 vCPUs (AMD EPYC)"}, {"method": "PBEsol", "program": "VASP 6.6.1", "values": {"volume": 21.77, "a": 6.393}, "minus_measured": {"volume": -0.05, "a": -0.004}, "volume_above_measured_percent": -0.2}, {"method": "revPBE", "program": "our DFT code", "values": {"volume": 22.85, "a": 6.496}, "minus_measured": {"volume": 1.03, "a": 0.099}, "volume_above_measured_percent": 4.7, "vCPU_hours": 0.14, "longest_run": "Our DFT code, revPBE single point with band energies (12 atoms, 250 k-points, bands at 58 k-points): 17 s on 4 vCPUs (AMD EPYC)"}, {"method": "RPBE", "program": "our DFT code", "values": {"volume": 22.96, "a": 6.507}, "minus_measured": {"volume": 1.14, "a": 0.11}, "volume_above_measured_percent": 5.2, "vCPU_hours": 0.17, "longest_run": "Our DFT code, RPBE single point (12 atoms, 432 k-points): 23 s on 4 vCPUs (AMD EPYC)"}], "GGAs with dispersion forces": [{"method": "BEEF-vdW", "program": "VASP 6.6.1", "values": {"volume": 22.9, "a": 6.501}, "minus_measured": {"volume": 1.08, "a": 0.104}, "volume_above_measured_percent": 5.0}, {"method": "optB86b-vdW", "program": "VASP 6.6.1", "values": {"volume": 22.33, "a": 6.447}, "minus_measured": {"volume": 0.51, "a": 0.05}, "volume_above_measured_percent": 2.4}, {"method": "optB88-vdW", "program": "VASP 6.6.1", "values": {"volume": 22.85, "a": 6.496}, "minus_measured": {"volume": 1.03, "a": 0.099}, "volume_above_measured_percent": 4.7}, {"method": "PBE+D3", "program": "our DFT code", "values": {"volume": 21.92, "a": 6.407}, "minus_measured": {"volume": 0.1, "a": 0.01}, "volume_above_measured_percent": 0.5, "vCPU_hours": 0.12, "longest_run": "Our DFT code, PBE+D3 relaxation (12 atoms, 128 k-points, 6 steps): 13 s on 4 vCPUs (AMD EPYC)"}, {"method": "rev-vdW-DF2", "program": "VASP 6.6.1", "values": {"volume": 22.37, "a": 6.451}, "minus_measured": {"volume": 0.55, "a": 0.054}, "volume_above_measured_percent": 2.5}, {"method": "revPBE+D3", "program": "our DFT code", "values": {"volume": 21.6, "a": 6.376}, "minus_measured": {"volume": -0.22, "a": -0.021}, "volume_above_measured_percent": -1.0, "vCPU_hours": 0.14, "longest_run": "Our DFT code, revPBE+D3 single point (12 atoms, 128 k-points, spin-polarised, light settings): 18 s on 4 vCPUs (AMD EPYC)"}, {"method": "rVV10", "program": "VASP 6.6.1", "values": {"volume": 23.54, "a": 6.561}, "minus_measured": {"volume": 1.72, "a": 0.164}, "volume_above_measured_percent": 7.9}, {"method": "vdW-DF-cx", "program": "VASP 6.6.1", "values": {"volume": 22.0, "a": 6.415}, "minus_measured": {"volume": 0.18, "a": 0.018}, "volume_above_measured_percent": 0.9}, {"method": "vdW-DF2", "program": "VASP 6.6.1", "values": {"volume": 25.16, "a": 6.709}, "minus_measured": {"volume": 3.34, "a": 0.312}, "volume_above_measured_percent": 15.3}, {"method": "vdW-DF3-opt2", "program": "VASP 6.6.1", "values": {"volume": 22.29, "a": 6.444}, "minus_measured": {"volume": 0.47, "a": 0.047}, "volume_above_measured_percent": 2.2}], "meta-GGAs": [{"method": "LAK", "program": "VASP 6.6.1", "values": {"volume": 23.15, "a": 6.525}, "minus_measured": {"volume": 1.33, "a": 0.128}, "volume_above_measured_percent": 6.1}, {"method": "MS2", "program": "VASP 6.6.1", "values": {"volume": 21.58, "a": 6.374}, "minus_measured": {"volume": -0.24, "a": -0.023}, "volume_above_measured_percent": -1.1}, {"method": "OFR2", "program": "VASP 6.6.1", "values": {"volume": 21.89, "a": 6.404}, "minus_measured": {"volume": 0.07, "a": 0.007}, "volume_above_measured_percent": 0.3}, {"method": "revTPSS", "program": "VASP 6.6.1", "values": {"volume": 21.79, "a": 6.394}, "minus_measured": {"volume": -0.03, "a": -0.003}, "volume_above_measured_percent": -0.1}, {"method": "r²SCAN", "program": "our DFT code", "values": {"volume": 22.27, "a": 6.441}, "minus_measured": {"volume": 0.45, "a": 0.044}, "volume_above_measured_percent": 2.1, "vCPU_hours": 0.28, "longest_run": "Our DFT code, r²SCAN single point (12 atoms, 432 k-points): 22 s on 4 vCPUs (Intel Xeon)"}, {"method": "r²SCAN", "program": "VASP 6.6.1", "values": {"volume": 22.23, "a": 6.437}, "minus_measured": {"volume": 0.41, "a": 0.04}, "volume_above_measured_percent": 1.9}, {"method": "r²SCAN", "program": "ABINIT 10.8.3", "values": {"volume": 22.51, "a": 6.465}, "minus_measured": {"volume": 0.69, "a": 0.068}, "volume_above_measured_percent": 3.2}, {"method": "r²SCAN+D3", "program": "our DFT code", "values": {"volume": 21.96, "a": 6.411}, "minus_measured": {"volume": 0.14, "a": 0.014}, "volume_above_measured_percent": 0.7, "vCPU_hours": 0.17, "longest_run": "Our DFT code, r²SCAN+D3 relaxation (12 atoms, 128 k-points, 6 steps): 17 s on 4 vCPUs (AMD EPYC)"}, {"method": "r²SCAN+D4", "program": "our DFT code", "values": {"volume": 22.06, "a": 6.421}, "minus_measured": {"volume": 0.24, "a": 0.024}, "volume_above_measured_percent": 1.1, "vCPU_hours": 0.19, "longest_run": "Our DFT code, r²SCAN+D4 relaxation (12 atoms, 128 k-points, 6 steps): 19 s on 4 vCPUs (AMD EPYC)"}, {"method": "r²SCAN+rVV10", "program": "our DFT code", "values": {"volume": 22.04, "a": 6.419}, "minus_measured": {"volume": 0.22, "a": 0.022}, "volume_above_measured_percent": 1.0, "vCPU_hours": 0.29, "longest_run": "Our DFT code, r²SCAN+rVV10 single point with band energies (12 atoms, 250 k-points, bands at 181 k-points): 21 s on 16 vCPUs (Intel Xeon)"}, {"method": "r²SCAN-L", "program": "VASP 6.6.1", "values": {"volume": 22.55, "a": 6.468}, "minus_measured": {"volume": 0.73, "a": 0.071}, "volume_above_measured_percent": 3.4}, {"method": "SCAN", "program": "VASP 6.6.1", "values": {"volume": 21.69, "a": 6.385}, "minus_measured": {"volume": -0.13, "a": -0.012}, "volume_above_measured_percent": -0.6}], "hybrid functionals": [{"method": "B3LYP", "program": "our DFT code", "values": {"volume": 23.15, "a": 6.525}, "minus_measured": {"volume": 1.33, "a": 0.128}, "volume_above_measured_percent": 6.1, "vCPU_hours": 1.8, "longest_run": "Our DFT code, B3LYP single point (12 atoms, 54 k-points, spin-polarised): 1.7 min on 16 vCPUs (AMD EPYC)"}, {"method": "HSE06", "program": "our DFT code", "values": {"volume": 21.82, "a": 6.398}, "minus_measured": {"volume": 0.0, "a": 0.001}, "volume_above_measured_percent": 0.0, "vCPU_hours": 1.5, "longest_run": "Our DFT code, HSE06 relaxation (12 atoms, 54 k-points, 5 steps): 68 s on 16 vCPUs (Intel Xeon)"}, {"method": "HSE06", "program": "VASP 6.6.1", "values": {"volume": 21.73, "a": 6.389}, "minus_measured": {"volume": -0.09, "a": -0.008}, "volume_above_measured_percent": -0.4}, {"method": "HSE06+D3", "program": "our DFT code", "values": {"volume": 21.01, "a": 6.317}, "minus_measured": {"volume": -0.81, "a": -0.08}, "volume_above_measured_percent": -3.7, "vCPU_hours": 1.6, "longest_run": "Our DFT code, HSE06+D3 single point (12 atoms, 54 k-points, spin-polarised): 64 s on 16 vCPUs (AMD EPYC)"}, {"method": "HSEsol", "program": "our DFT code", "values": {"volume": 21.38, "a": 6.354}, "minus_measured": {"volume": -0.44, "a": -0.043}, "volume_above_measured_percent": -2.0, "vCPU_hours": 2.6, "longest_run": "Our DFT code, HSEsol relaxation (12 atoms, 54 k-points, 6 steps): 3.7 min on 16 vCPUs (Intel Xeon)"}, {"method": "PBE0", "program": "our DFT code", "values": {"volume": 21.84, "a": 6.399}, "minus_measured": {"volume": 0.02, "a": 0.002}, "volume_above_measured_percent": 0.1, "vCPU_hours": 1.5, "longest_run": "Our DFT code, PBE0 single point (12 atoms, 54 k-points, spin-polarised): 68 s on 16 vCPUs (AMD EPYC)"}, {"method": "r²SCAN0", "program": "our DFT code", "values": {"volume": 21.73, "a": 6.389}, "minus_measured": {"volume": -0.09, "a": -0.008}, "volume_above_measured_percent": -0.4, "vCPU_hours": 1.5, "longest_run": "Our DFT code, r²SCAN0 relaxation (12 atoms, 54 k-points, 5 steps): 62 s on 16 vCPUs (AMD EPYC)"}, {"method": "r²SCANh", "program": "our DFT code", "values": {"volume": 22.03, "a": 6.418}, "minus_measured": {"volume": 0.21, "a": 0.021}, "volume_above_measured_percent": 1.0, "vCPU_hours": 1.8, "longest_run": "Our DFT code, r²SCANh single point (12 atoms, 54 k-points, spin-polarised): 2.1 min on 16 vCPUs (Intel Xeon)"}]}}